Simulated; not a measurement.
{"formula": "AlN", "space_group": "P6_3mc", "property": "permittivity and refractive index", "units": {}, "notes": ["A static permittivity can change greatly with temperature where a phonon is soft.", "The starting structure is a measured one from the Crystallography Open Database, with 4 atoms in the primitive cell.", "A method without structure_from relaxed the crystal itself. Its time sums all of its runs on this crystal, with any search of magnetic orders. A method with structure_from starts from that ground state, whose runs its time leaves out, and so does one with relaxed_again_from, which then relaxes the crystal by its own method. Runs on elements and free atoms, which many crystals share, are mostly left out too. Machines differ, so like runs' times can differ severalfold. K-points are counted before symmetry."], "measured": [{"quantity": "static permittivity along c", "value": 9.32, "conditions": "along c", "source": "quoted by Wang et al., arXiv:2506.09240, 2025"}, {"quantity": "static permittivity in the basal plane", "value": 7.76, "conditions": "in the basal plane", "source": "quoted by Wang et al., arXiv:2506.09240, 2025"}, {"quantity": "electronic permittivity along c", "value": 4.35, "conditions": "along c", "source": "quoted by Wang et al., arXiv:2506.09240, 2025"}, {"quantity": "electronic permittivity in the basal plane", "value": 4.16, "conditions": "in the basal plane", "source": "quoted by Wang et al., arXiv:2506.09240, 2025"}], "calculated": {"the local density approximation": [{"method": "LDA", "program": "our DFT code", "structure_from": "LDA", "calculation": "the dielectric response", "values": {"static permittivity along c": 9.52, "static permittivity in the basal plane": 8.02, "electronic permittivity along c": 4.62, "electronic permittivity in the basal plane": 4.4}, "minus_measured": {"static permittivity along c": 0.2, "static permittivity in the basal plane": 0.26, "electronic permittivity along c": 0.27, "electronic permittivity in the basal plane": 0.24}, "vCPU_hours": 0.013, "longest_run": "Our DFT code, LDA DFPT Γ-point phonons, permittivity and Born charges with their ground state (4 atoms, 320 k-points, 384-point k-mesh for the field's response in a reduced basis): 12 s on 4 vCPUs (Intel Xeon)"}], "GGAs": [{"method": "BLYP", "program": "our DFT code", "structure_from": "BLYP", "calculation": "the dielectric response", "values": {"static permittivity along c": 9.71, "static permittivity in the basal plane": 8.26, "electronic permittivity along c": 4.5, "electronic permittivity in the basal plane": 4.31}, "minus_measured": {"static permittivity along c": 0.39, "static permittivity in the basal plane": 0.5, "electronic permittivity along c": 0.15, "electronic permittivity in the basal plane": 0.15}, "vCPU_hours": 0.014, "longest_run": "Our DFT code, BLYP DFPT Γ-point phonons, permittivity and Born charges with their ground state (4 atoms, 320 k-points, 384-point k-mesh for the field's response in a reduced basis): 13 s on 4 vCPUs (Intel Xeon)"}, {"method": "PBE", "program": "our DFT code", "structure_from": "PBE", "calculation": "the dielectric response", "values": {"static permittivity along c": 9.83, "static permittivity in the basal plane": 8.29, "electronic permittivity along c": 4.7, "electronic permittivity in the basal plane": 4.48}, "minus_measured": {"static permittivity along c": 0.51, "static permittivity in the basal plane": 0.53, "electronic permittivity along c": 0.35, "electronic permittivity in the basal plane": 0.32}, "vCPU_hours": 0.023, "longest_run": "Our DFT code, PBE DFPT Γ-point phonons, permittivity and Born charges with their ground state (4 atoms, 320 k-points, 384-point k-mesh for the field's response in a reduced basis): 21 s on 4 vCPUs (Intel Xeon)"}, {"method": "PBEsol", "program": "our DFT code", "structure_from": "PBEsol", "calculation": "the dielectric response", "values": {"static permittivity along c": 9.76, "static permittivity in the basal plane": 8.21, "electronic permittivity along c": 4.73, "electronic permittivity in the basal plane": 4.5}, "minus_measured": {"static permittivity along c": 0.44, "static permittivity in the basal plane": 0.45, "electronic permittivity along c": 0.38, "electronic permittivity in the basal plane": 0.34}, "vCPU_hours": 0.012, "longest_run": "Our DFT code, PBEsol DFPT Γ-point phonons, permittivity and Born charges with their ground state (4 atoms, 320 k-points, 384-point k-mesh for the field's response in a reduced basis): 11 s on 4 vCPUs (Intel Xeon)"}, {"method": "PBEsol, on the structure from r²SCAN", "program": "our DFT code", "structure_from": "r²SCAN", "calculation": "the electrons' response", "values": {"electronic permittivity along c": 4.72, "electronic permittivity in the basal plane": 4.48}, "minus_measured": {"electronic permittivity along c": 0.37, "electronic permittivity in the basal plane": 0.32}, "vCPU_hours": 0.037, "longest_run": "Our DFT code, PBEsol DFPT permittivity and Born charges with their ground state (4 atoms, 320 k-points, 384-point k-mesh for the field's response in a reduced basis): 32 s on 4 vCPUs (Intel Xeon)"}, {"method": "revPBE", "program": "our DFT code", "structure_from": "revPBE", "calculation": "the dielectric response", "values": {"static permittivity along c": 9.95, "static permittivity in the basal plane": 8.38, "electronic permittivity along c": 4.72, "electronic permittivity in the basal plane": 4.49}, "minus_measured": {"static permittivity along c": 0.63, "static permittivity in the basal plane": 0.62, "electronic permittivity along c": 0.37, "electronic permittivity in the basal plane": 0.33}, "vCPU_hours": 0.011, "longest_run": "Our DFT code, revPBE DFPT Γ-point phonons, permittivity and Born charges with their ground state (4 atoms, 245 k-points, 384-point k-mesh for the field's response in a reduced basis): 10 s on 4 vCPUs (Intel Xeon)"}, {"method": "RPBE", "program": "our DFT code", "structure_from": "RPBE", "calculation": "the dielectric response", "values": {"static permittivity along c": 9.98, "static permittivity in the basal plane": 8.4, "electronic permittivity along c": 4.72, "electronic permittivity in the basal plane": 4.5}, "minus_measured": {"static permittivity along c": 0.66, "static permittivity in the basal plane": 0.64, "electronic permittivity along c": 0.37, "electronic permittivity in the basal plane": 0.34}, "vCPU_hours": 0.012, "longest_run": "Our DFT code, RPBE DFPT Γ-point phonons, permittivity and Born charges with their ground state (4 atoms, 245 k-points, 384-point k-mesh for the field's response in a reduced basis): 11 s on 4 vCPUs (Intel Xeon)"}], "GGAs with dispersion forces": [{"method": "PBE+D3", "program": "our DFT code", "structure_from": "PBE+D3", "calculation": "the dielectric response", "values": {"static permittivity along c": 9.59, "static permittivity in the basal plane": 8.09, "electronic permittivity along c": 4.66, "electronic permittivity in the basal plane": 4.43}, "minus_measured": {"static permittivity along c": 0.27, "static permittivity in the basal plane": 0.33, "electronic permittivity along c": 0.31, "electronic permittivity in the basal plane": 0.27}, "vCPU_hours": 0.014, "longest_run": "Our DFT code, PBE+D3 DFPT Γ-point phonons, permittivity and Born charges with their ground state (4 atoms, 320 k-points, 384-point k-mesh for the field's response in a reduced basis): 13 s on 4 vCPUs (Intel Xeon)"}, {"method": "revPBE+D3", "program": "our DFT code", "structure_from": "revPBE+D3", "calculation": "the dielectric response", "values": {"static permittivity along c": 9.47, "static permittivity in the basal plane": 7.97, "electronic permittivity along c": 4.64, "electronic permittivity in the basal plane": 4.41}, "minus_measured": {"static permittivity along c": 0.15, "static permittivity in the basal plane": 0.21, "electronic permittivity along c": 0.29, "electronic permittivity in the basal plane": 0.25}, "vCPU_hours": 0.042, "longest_run": "Our DFT code, revPBE+D3 DFPT Γ-point phonons, permittivity and Born charges with their ground state (4 atoms, 320 k-points, 384-point k-mesh for the field's response in a reduced basis): 38 s on 4 vCPUs (Intel Xeon)"}], "meta-GGAs": [{"method": "r²SCAN", "program": "our DFT code", "structure_from": "r²SCAN", "calculation": "the dielectric response", "values": {"static permittivity along c": 9.11, "static permittivity in the basal plane": 7.71, "electronic permittivity along c": 4.33, "electronic permittivity in the basal plane": 4.14}, "minus_measured": {"static permittivity along c": -0.21, "static permittivity in the basal plane": -0.05, "electronic permittivity along c": -0.02, "electronic permittivity in the basal plane": -0.02}, "vCPU_hours": 0.091, "longest_run": "Our DFT code, r²SCAN DFPT Γ-point phonons, permittivity and Born charges with their ground state (4 atoms, 320 k-points, 384-point k-mesh for the field's response in a reduced basis, 864-point k-mesh for the sum of the electric susceptibility): 82 s on 4 vCPUs (Intel Xeon)"}, {"method": "r²SCAN", "program": "VASP 6.6.1", "structure_from": "r²SCAN", "calculation": "the dielectric response", "notes": ["VASP calculated the response to a field from finite fields, and the vibrations at Γ from displacements in r²SCAN, for the crystal as our DFT code relaxed it."], "values": {"static permittivity along c": 8.94, "static permittivity in the basal plane": 7.61, "electronic permittivity along c": 4.32, "electronic permittivity in the basal plane": 4.12}, "minus_measured": {"static permittivity along c": -0.38, "static permittivity in the basal plane": -0.15, "electronic permittivity along c": -0.03, "electronic permittivity in the basal plane": -0.04}}, {"method": "r²SCAN", "program": "our DFT code", "structure_from": "r²SCAN+rVV10", "calculation": "the dielectric response", "values": {"electronic permittivity along c": 4.32, "electronic permittivity in the basal plane": 4.13}, "minus_measured": {"electronic permittivity along c": -0.03, "electronic permittivity in the basal plane": -0.03}, "vCPU_hours": 0.053, "longest_run": "Our DFT code, r²SCAN+rVV10 finite-difference Γ-point phonons with their ground state (4 atoms, 320 k-points): 29 s on 4 vCPUs (Intel Xeon)", "time_is_shared_with": ["r²SCAN+rVV10"]}, {"method": "r²SCAN", "program": "our DFT code", "structure_from": "r²SCAN+D4", "calculation": "the dielectric response", "values": {"electronic permittivity along c": 4.32, "electronic permittivity in the basal plane": 4.12}, "minus_measured": {"electronic permittivity along c": -0.03, "electronic permittivity in the basal plane": -0.04}, "vCPU_hours": 0.093, "longest_run": "Our DFT code, r²SCAN DFPT permittivity and Born charges with their ground state (4 atoms, 320 k-points, 384-point k-mesh for the field's response in a reduced basis): 51 s on 4 vCPUs (Intel Xeon)", "time_is_shared_with": ["r²SCAN+D4"]}, {"method": "r²SCAN with independent particles and r²SCAN's gap", "program": "our DFT code", "structure_from": "r²SCAN", "calculation": "an absorption spectrum", "qualified_as": {"electronic permittivity": "a mean over directions"}, "values": {"electronic permittivity": 4.19}, "vCPU_hours": 0.023, "longest_run": "Our DFT code, r²SCAN single point with independent-particle optics (4 atoms, 486 k-points, 11 empty bands): 13 s on 4 vCPUs (Intel Xeon)"}, {"method": "r²SCAN+D3", "program": "our DFT code", "structure_from": "r²SCAN+D3", "calculation": "the dielectric response", "values": {"static permittivity along c": 9.02, "static permittivity in the basal plane": 7.63, "electronic permittivity along c": 4.31, "electronic permittivity in the basal plane": 4.12}, "minus_measured": {"static permittivity along c": -0.3, "static permittivity in the basal plane": -0.13, "electronic permittivity along c": -0.04, "electronic permittivity in the basal plane": -0.04}, "vCPU_hours": 0.099, "longest_run": "Our DFT code, r²SCAN+D3 DFPT Γ-point phonons, permittivity and Born charges with their ground state (4 atoms, 320 k-points, 384-point k-mesh for the field's response in a reduced basis): 89 s on 4 vCPUs (Intel Xeon)"}, {"method": "r²SCAN+D4", "program": "our DFT code", "structure_from": "r²SCAN+D4", "calculation": "the dielectric response", "values": {"static permittivity along c": 9.04, "static permittivity in the basal plane": 7.64}, "minus_measured": {"static permittivity along c": -0.28, "static permittivity in the basal plane": -0.12}, "vCPU_hours": 0.093, "longest_run": "Our DFT code, r²SCAN DFPT permittivity and Born charges with their ground state (4 atoms, 320 k-points, 384-point k-mesh for the field's response in a reduced basis): 51 s on 4 vCPUs (Intel Xeon)", "time_is_shared_with": ["r²SCAN"]}, {"method": "r²SCAN+rVV10", "program": "our DFT code", "structure_from": "r²SCAN+rVV10", "calculation": "the dielectric response", "values": {"static permittivity along c": 9.07, "static permittivity in the basal plane": 7.67}, "minus_measured": {"static permittivity along c": -0.25, "static permittivity in the basal plane": -0.09}, "vCPU_hours": 0.053, "longest_run": "Our DFT code, r²SCAN+rVV10 finite-difference Γ-point phonons with their ground state (4 atoms, 320 k-points): 29 s on 4 vCPUs (Intel Xeon)", "time_is_shared_with": ["r²SCAN"]}, {"method": "r²SCAN, on the structure from r²SCAN", "program": "our DFT code", "structure_from": "r²SCAN", "calculation": "the electrons' response", "values": {"electronic permittivity along c": 4.33, "electronic permittivity in the basal plane": 4.14}, "minus_measured": {"electronic permittivity along c": -0.02, "electronic permittivity in the basal plane": -0.02}, "vCPU_hours": 0.02, "longest_run": "Our DFT code, r²SCAN DFPT permittivity and Born charges with their ground state (4 atoms, 320 k-points, 384-point k-mesh for the field's response in a reduced basis): 17 s on 4 vCPUs (Intel Xeon)"}], "hybrid functionals": [{"method": "B3LYP", "program": "our DFT code", "structure_from": "B3LYP", "calculation": "the dielectric response", "values": {"static permittivity along c": 9.09, "static permittivity in the basal plane": 7.73, "electronic permittivity along c": 4.16, "electronic permittivity in the basal plane": 4.0}, "minus_measured": {"static permittivity along c": -0.23, "static permittivity in the basal plane": -0.03, "electronic permittivity along c": -0.19, "electronic permittivity in the basal plane": -0.16}, "vCPU_hours": 0.69, "longest_run": "Our DFT code, B3LYP DFPT permittivity and Born charges with their ground state (4 atoms, 320 k-points): 80 s on 16 vCPUs (Intel Xeon)"}, {"method": "HSE06", "program": "our DFT code", "structure_from": "HSE06", "calculation": "the dielectric response", "values": {"static permittivity along c": 9.1, "static permittivity in the basal plane": 7.67, "electronic permittivity along c": 4.26, "electronic permittivity in the basal plane": 4.08}, "minus_measured": {"static permittivity along c": -0.22, "static permittivity in the basal plane": -0.09, "electronic permittivity along c": -0.09, "electronic permittivity in the basal plane": -0.08}, "vCPU_hours": 0.4, "longest_run": "Our DFT code, HSE06 DFPT Γ-point phonons with their ground state (4 atoms, 320 k-points): 54 s on 16 vCPUs (Intel Xeon)"}, {"method": "HSE06+D3", "program": "our DFT code", "structure_from": "HSE06+D3", "calculation": "the dielectric response", "values": {"static permittivity along c": 8.89, "static permittivity in the basal plane": 7.47, "electronic permittivity along c": 4.23, "electronic permittivity in the basal plane": 4.05}, "minus_measured": {"static permittivity along c": -0.43, "static permittivity in the basal plane": -0.29, "electronic permittivity along c": -0.12, "electronic permittivity in the basal plane": -0.11}, "vCPU_hours": 0.6, "longest_run": "Our DFT code, HSE06+D3 DFPT Γ-point phonons with their ground state (4 atoms, 320 k-points): 88 s on 16 vCPUs (Intel Xeon)"}, {"method": "HSE06, on the structure from r²SCAN", "program": "our DFT code", "structure_from": "r²SCAN", "calculation": "the electrons' response", "values": {"electronic permittivity along c": 4.27, "electronic permittivity in the basal plane": 4.09}, "minus_measured": {"electronic permittivity along c": -0.08, "electronic permittivity in the basal plane": -0.07}, "vCPU_hours": 0.18, "longest_run": "Our DFT code, HSE06 DFPT permittivity and Born charges with their ground state (4 atoms, 75 k-points, 144-point k-mesh for the field's response in a reduced basis, 48-point k-mesh for the exact exchange in that response): 39 s on 16 vCPUs (Intel Xeon)"}, {"method": "HSEsol", "program": "our DFT code", "structure_from": "HSEsol", "calculation": "the dielectric response", "values": {"static permittivity along c": 9.06, "static permittivity in the basal plane": 7.62, "electronic permittivity along c": 4.27, "electronic permittivity in the basal plane": 4.09}, "minus_measured": {"static permittivity along c": -0.26, "static permittivity in the basal plane": -0.14, "electronic permittivity along c": -0.08, "electronic permittivity in the basal plane": -0.07}, "vCPU_hours": 0.93, "longest_run": "Our DFT code, HSEsol DFPT permittivity and Born charges with their ground state (4 atoms, 75 k-points, 144-point k-mesh for the field's response in a reduced basis, 48-point k-mesh for the exact exchange in that response): 1.9 min on 16 vCPUs (Intel Xeon)"}, {"method": "PBE0", "program": "our DFT code", "structure_from": "PBE0", "calculation": "the dielectric response", "values": {"static permittivity along c": 9.09, "static permittivity in the basal plane": 7.67, "electronic permittivity along c": 4.24, "electronic permittivity in the basal plane": 4.07}, "minus_measured": {"static permittivity along c": -0.23, "static permittivity in the basal plane": -0.09, "electronic permittivity along c": -0.11, "electronic permittivity in the basal plane": -0.09}, "vCPU_hours": 1.2, "longest_run": "Our DFT code, PBE0 DFPT permittivity and Born charges with their ground state (4 atoms, 320 k-points): 2.8 min on 16 vCPUs (Intel Xeon)"}, {"method": "r²SCAN with independent particles and HSE06's gap", "program": "our DFT code", "structure_from": "r²SCAN", "calculation": "an absorption spectrum", "qualified_as": {"electronic permittivity": "a mean over directions"}, "values": {"electronic permittivity": 3.97}, "vCPU_hours": 0.078, "longest_run": "Our DFT code, r²SCAN single point with independent-particle optics (4 atoms, 486 k-points, 11 empty bands): 38 s on 4 vCPUs (Intel Xeon)"}, {"method": "r²SCAN0", "program": "our DFT code", "structure_from": "r²SCAN0", "calculation": "the dielectric response", "values": {"static permittivity along c": 8.75, "static permittivity in the basal plane": 7.39, "electronic permittivity along c": 4.07, "electronic permittivity in the basal plane": 3.9}, "minus_measured": {"static permittivity along c": -0.57, "static permittivity in the basal plane": -0.37, "electronic permittivity along c": -0.28, "electronic permittivity in the basal plane": -0.26}, "vCPU_hours": 0.82, "longest_run": "Our DFT code, r²SCAN0 DFPT permittivity and Born charges with their ground state (4 atoms, 320 k-points): 88 s on 16 vCPUs (Intel Xeon)"}, {"method": "r²SCANh", "program": "our DFT code", "structure_from": "r²SCANh", "calculation": "the dielectric response", "values": {"static permittivity along c": 8.96, "static permittivity in the basal plane": 7.57, "electronic permittivity along c": 4.21, "electronic permittivity in the basal plane": 4.03}, "minus_measured": {"static permittivity along c": -0.36, "static permittivity in the basal plane": -0.19, "electronic permittivity along c": -0.14, "electronic permittivity in the basal plane": -0.13}, "vCPU_hours": 0.73, "longest_run": "Our DFT code, r²SCANh DFPT Γ-point phonons with their ground state (4 atoms, 320 k-points): 85 s on 16 vCPUs (Intel Xeon)"}], "GW and the Bethe–Salpeter equation": [{"method": "r²SCAN with independent particles and G₀W₀'s gap", "program": "our DFT code", "structure_from": "r²SCAN", "calculation": "an absorption spectrum", "qualified_as": {"electronic permittivity": "a mean over directions"}, "values": {"electronic permittivity": 3.78}, "vCPU_hours": 2.8, "longest_run": "Our DFT code, G₀W₀@r²SCAN quasiparticle energies with their ground state (4 atoms, 18 k-points, 1,405 bands, 600 eV screening cutoff): 26 min on 4 vCPUs (Intel Xeon)"}]}}